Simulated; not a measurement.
{"formula": "NaF", "space_group": "Fm-3m", "property": "formation and cohesive energy", "units": {"formation energy": "eV per atom", "cohesive energy": "eV per atom"}, "notes": ["A measured enthalpy of formation is usually for about 298 K, and from the elements in their standard states. It includes zero-point motion and the heat that the compound and its elements take up from 0 K, which a calculated formation energy leaves out.", "A measured cohesive energy includes spin–orbit coupling, which usually lowers it, and which matters only with heavier elements. Zero-point motion, which a calculated one leaves out, lowers it too, unless that has been taken out.", "The measured volume is a single paper's, mostly at room temperature, and other papers' can differ from it by 1 or 2%.", "The starting structure is a measured one from the Crystallography Open Database, with 2 atoms in the primitive cell.", "A method without structure_from relaxed the crystal itself. Its time sums all of its runs on this crystal, with any search of magnetic orders. A method with structure_from starts from that ground state, whose runs its time leaves out, and so does one with relaxed_again_from, which then relaxes the crystal by its own method. Runs on elements and free atoms, which many crystals share, are mostly left out too. Machines differ, so like runs' times can differ severalfold. K-points are counted before symmetry."], "measured": [{"quantity": "enthalpy of formation", "value": -2.982, "conditions": "at room temperature, taken here to be of the form with space group Fm-3m", "source": "quoted by Friedrich et al., arXiv:1811.08952, 2018"}, {"quantity": "cohesive energy", "value": 3.97, "conditions": "with the zero-point energy taken out", "source": "quoted by Jana and Śmiga, arXiv:2611.38481, 2026"}], "calculated": {"learned potentials": [{"method": "MACE-MPA-0 (a learned potential that was trained on PBE), at its own relaxed structure and not DFT's", "program": "UPET 0.3.1; MACE 0.3.16; ASE 3.30", "values": {"formation energy": -2.705}, "minus_measured": {"formation energy": 0.277}, "vCPU_hours": 0.13, "longest_run": "The learned potentials MACE-MPA-0, PET-MAD, PET-OMat and PET-OMATPES, relaxation in each (4 atoms): 28 s on 4 vCPUs (AMD EPYC)", "time_is_shared_with": ["PET-MAD", "PET-OMATPES", "PET-OMat"]}, {"method": "PET-MAD (a learned potential that was trained on r²SCAN), at its own relaxed structure and not DFT's", "program": "UPET 0.3.1; MACE 0.3.16; ASE 3.30", "values": {"formation energy": -2.962}, "minus_measured": {"formation energy": 0.02}, "vCPU_hours": 0.13, "longest_run": "The learned potentials MACE-MPA-0, PET-MAD, PET-OMat and PET-OMATPES, relaxation in each (4 atoms): 28 s on 4 vCPUs (AMD EPYC)", "time_is_shared_with": ["PET-OMATPES", "PET-OMat", "MACE-MPA-0"]}, {"method": "PET-OMat (a learned potential that was trained on PBE), at its own relaxed structure and not DFT's", "program": "UPET 0.3.1; MACE 0.3.16; ASE 3.30", "values": {"formation energy": -2.72}, "minus_measured": {"formation energy": 0.262}, "vCPU_hours": 0.13, "longest_run": "The learned potentials MACE-MPA-0, PET-MAD, PET-OMat and PET-OMATPES, relaxation in each (4 atoms): 28 s on 4 vCPUs (AMD EPYC)", "time_is_shared_with": ["PET-MAD", "PET-OMATPES", "MACE-MPA-0"]}, {"method": "PET-OMATPES (a learned potential that was trained on r²SCAN), at its own relaxed structure and not DFT's", "program": "UPET 0.3.1; MACE 0.3.16; ASE 3.30", "values": {"formation energy": -2.983}, "minus_measured": {"formation energy": -0.001}, "vCPU_hours": 0.13, "longest_run": "The learned potentials MACE-MPA-0, PET-MAD, PET-OMat and PET-OMATPES, relaxation in each (4 atoms): 28 s on 4 vCPUs (AMD EPYC)", "time_is_shared_with": ["PET-MAD", "PET-OMat", "MACE-MPA-0"]}], "the local density approximation": [{"method": "LDA", "program": "our DFT code", "notes": ["Its PAW files were made for PBE, and in tests two programs' LDA formation energies typically differed by 0.01 eV per atom, and by 0.02 in oxides."], "values": {"formation energy": -2.894}, "minus_measured": {"formation energy": 0.088}, "volume_above_measured_percent": -8.3, "vCPU_hours": 0.0067, "longest_run": "Our DFT code, LDA single point (2 atoms, 12×12×12 k-mesh): 2 s on 4 vCPUs (Intel Xeon)"}], "GGAs": [{"method": "BLYP", "program": "our DFT code", "values": {"formation energy": -2.852}, "minus_measured": {"formation energy": 0.13}, "volume_above_measured_percent": 5.3, "vCPU_hours": 0.011, "longest_run": "Our DFT code, BLYP relaxation (2 atoms, 7×7×7 k-mesh, 5 steps): 4 s on 4 vCPUs (Intel Xeon)"}, {"method": "PBE", "program": "VASP 6.6.1", "values": {"formation energy": -2.712}, "minus_measured": {"formation energy": 0.27}, "volume_above_measured_percent": 4.7}, {"method": "PBE", "program": "our DFT code", "values": {"formation energy": -2.709}, "minus_measured": {"formation energy": 0.273}, "volume_above_measured_percent": 4.4, "vCPU_hours": 0.013, "longest_run": "Our DFT code, PBE relaxation (2 atoms, 7×7×7 k-mesh, 5 steps): 8 s on 4 vCPUs (Intel Xeon)"}, {"method": "PBEsol", "program": "our DFT code", "values": {"formation energy": -2.703}, "minus_measured": {"formation energy": 0.279}, "volume_above_measured_percent": -0.4, "vCPU_hours": 0.0078, "longest_run": "Our DFT code, PBEsol relaxation (2 atoms, 7×7×7 k-mesh, 4 steps): 3 s on 4 vCPUs (Intel Xeon)"}, {"method": "PBEsol", "program": "VASP 6.6.1", "values": {"formation energy": -2.703}, "minus_measured": {"formation energy": 0.279}, "volume_above_measured_percent": 0.1}, {"method": "revPBE", "program": "our DFT code", "values": {"formation energy": -2.625}, "minus_measured": {"formation energy": 0.357}, "volume_above_measured_percent": 11.3, "vCPU_hours": 0.0067, "longest_run": "Our DFT code, revPBE relaxation (2 atoms, 7×7×7 k-mesh, 6 steps): 2 s on 4 vCPUs (Intel Xeon)"}, {"method": "RPBE", "program": "our DFT code", "values": {"formation energy": -2.634}, "minus_measured": {"formation energy": 0.348}, "volume_above_measured_percent": 12.5, "vCPU_hours": 0.0078, "longest_run": "Our DFT code, RPBE single point (2 atoms, 7×7×7 k-mesh, spin-polarised): 2 s on 4 vCPUs (Intel Xeon)"}], "GGAs with dispersion forces": [{"method": "BEEF-vdW", "program": "VASP 6.6.1", "values": {"formation energy": -2.868}, "minus_measured": {"formation energy": 0.114}, "volume_above_measured_percent": 6.4}, {"method": "optB86b-vdW", "program": "VASP 6.6.1", "values": {"formation energy": -2.852}, "minus_measured": {"formation energy": 0.13}, "volume_above_measured_percent": 1.0}, {"method": "optB88-vdW", "program": "VASP 6.6.1", "values": {"formation energy": -2.934}, "minus_measured": {"formation energy": 0.048}, "volume_above_measured_percent": 0.0}, {"method": "PBE+D3", "program": "our DFT code", "values": {"formation energy": -2.798}, "minus_measured": {"formation energy": 0.184}, "volume_above_measured_percent": -0.4, "vCPU_hours": 0.013, "longest_run": "Our DFT code, PBE+D3 relaxation (2 atoms, 7×7×7 k-mesh, 4 steps): 7 s on 4 vCPUs (Intel Xeon)"}, {"method": "rev-vdW-DF2", "program": "VASP 6.6.1", "values": {"formation energy": -2.835}, "minus_measured": {"formation energy": 0.147}, "volume_above_measured_percent": 1.0}, {"method": "revPBE+D3", "program": "our DFT code", "values": {"formation energy": -2.786}, "minus_measured": {"formation energy": 0.196}, "volume_above_measured_percent": 1.6, "vCPU_hours": 0.0089, "longest_run": "Our DFT code, revPBE+D3 relaxation (2 atoms, 7×7×7 k-mesh, 5 steps): 3 s on 4 vCPUs (Intel Xeon)"}, {"method": "rVV10", "program": "VASP 6.6.1", "values": {"formation energy": -2.871}, "minus_measured": {"formation energy": 0.111}, "volume_above_measured_percent": 0.0}, {"method": "vdW-DF-cx", "program": "VASP 6.6.1", "values": {"formation energy": -2.779}, "minus_measured": {"formation energy": 0.203}, "volume_above_measured_percent": 3.5}, {"method": "vdW-DF2", "program": "VASP 6.6.1", "values": {"formation energy": -3.032}, "minus_measured": {"formation energy": -0.05}, "volume_above_measured_percent": 2.7}, {"method": "vdW-DF3-opt2", "program": "VASP 6.6.1", "values": {"formation energy": -2.856}, "minus_measured": {"formation energy": 0.126}, "volume_above_measured_percent": -0.4}, {"method": "BEEF-vdW, with its ensemble's spread", "program": "VASP 6.6.1", "relaxed_again_from": "r²SCAN", "uncertainty_of_the_calculation": {"formation energy": 0.22}, "values": {"formation energy": -2.868}, "minus_measured": {"formation energy": 0.114}}], "meta-GGAs": [{"method": "LAK", "program": "VASP 6.6.1", "values": {"formation energy": -3.064}, "minus_measured": {"formation energy": -0.082}, "volume_above_measured_percent": -6.1}, {"method": "MS2", "program": "VASP 6.6.1", "values": {"formation energy": -2.704}, "minus_measured": {"formation energy": 0.278}, "volume_above_measured_percent": -2.0}, {"method": "OFR2", "program": "VASP 6.6.1", "notes": ["In our tests this functional took one or more elements, which it isn't run on, to energies that seem too low by over 0.1 eV per atom. A compound could do the same."], "values": {"formation energy": -2.688}, "minus_measured": {"formation energy": 0.294}, "volume_above_measured_percent": -2.7}, {"method": "revTPSS", "program": "VASP 6.6.1", "notes": ["In our tests this functional took one or more elements, which it isn't run on, to energies that seem too low by over 0.1 eV per atom. A compound could do the same."], "values": {"formation energy": -2.676}, "minus_measured": {"formation energy": 0.306}, "volume_above_measured_percent": 2.1}, {"method": "r²SCAN", "program": "our DFT code", "values": {"formation energy": -2.951, "cohesive energy": 3.93}, "minus_measured": {"formation energy": 0.031, "cohesive energy": -0.04}, "volume_above_measured_percent": -2.5, "vCPU_hours": 0.0078, "longest_run": "Our DFT code, r²SCAN single point (2 atoms, 7×7×7 k-mesh, spin-polarised): 2 s on 4 vCPUs (Intel Xeon)"}, {"method": "r²SCAN", "program": "VASP 6.6.1", "values": {"formation energy": -2.978, "cohesive energy": 3.94}, "minus_measured": {"formation energy": 0.004, "cohesive energy": -0.03}, "volume_above_measured_percent": -3.6}, {"method": "r²SCAN", "program": "ABINIT 10.8.3", "notes": ["With this program's PAW files, the formation energies of some oxides, nitrides and fluorides lay 0.04 to 0.07 eV per atom from another program's in tests."], "values": {"formation energy": -2.939}, "minus_measured": {"formation energy": 0.043}, "volume_above_measured_percent": -1.3}, {"method": "r²SCAN+D3", "program": "our DFT code", "values": {"formation energy": -3.001}, "minus_measured": {"formation energy": -0.019}, "volume_above_measured_percent": -4.6, "vCPU_hours": 0.0089, "longest_run": "Our DFT code, r²SCAN+D3 relaxation (2 atoms, 7×7×7 k-mesh, 5 steps): 2 s on 4 vCPUs (Intel Xeon)"}, {"method": "r²SCAN+D4", "program": "our DFT code", "values": {"formation energy": -2.97}, "minus_measured": {"formation energy": 0.012}, "volume_above_measured_percent": -3.1, "vCPU_hours": 0.0078, "longest_run": "Our DFT code, r²SCAN+D4 relaxation (2 atoms, 7×7×7 k-mesh, 4 steps): 2 s on 4 vCPUs (Intel Xeon)"}, {"method": "r²SCAN+rVV10", "program": "our DFT code", "values": {"formation energy": -2.981, "cohesive energy": 3.99}, "minus_measured": {"formation energy": 0.001, "cohesive energy": 0.02}, "volume_above_measured_percent": -4.0, "vCPU_hours": 0.011, "longest_run": "Our DFT code, r²SCAN+rVV10 relaxation (2 atoms, 7×7×7 k-mesh, 6 steps): 3 s on 4 vCPUs (Intel Xeon)"}, {"method": "r²SCAN-L", "program": "VASP 6.6.1", "notes": ["In our tests this functional took one or more elements, which it isn't run on, to energies that seem too low by over 0.1 eV per atom. A compound could do the same."], "values": {"formation energy": -2.846}, "minus_measured": {"formation energy": 0.136}, "volume_above_measured_percent": -2.8}, {"method": "SCAN", "program": "VASP 6.6.1", "values": {"formation energy": -2.985}, "minus_measured": {"formation energy": -0.003}, "volume_above_measured_percent": -5.8}], "hybrid functionals": [{"method": "B3LYP", "program": "our DFT code", "values": {"formation energy": -2.973}, "minus_measured": {"formation energy": 0.009}, "volume_above_measured_percent": 0.7, "vCPU_hours": 0.042, "longest_run": "Our DFT code, B3LYP relaxation (2 atoms, 5×5×5 k-mesh, 4 steps): 4 s on 16 vCPUs (Intel Xeon)"}, {"method": "HSE06", "program": "our DFT code", "values": {"formation energy": -2.816}, "minus_measured": {"formation energy": 0.166}, "volume_above_measured_percent": 0.2, "vCPU_hours": 0.032, "longest_run": "Our DFT code, HSE06 relaxation (2 atoms, 5×5×5 k-mesh, 4 steps): 4 s on 16 vCPUs (Intel Xeon)"}, {"method": "HSE06", "program": "VASP 6.6.1", "values": {"formation energy": -2.812}, "minus_measured": {"formation energy": 0.17}, "volume_above_measured_percent": 0.5}, {"method": "HSE06+D3", "program": "our DFT code", "values": {"formation energy": -2.931}, "minus_measured": {"formation energy": 0.051}, "volume_above_measured_percent": -5.5, "vCPU_hours": 0.068, "longest_run": "Our DFT code, HSE06+D3 relaxation (2 atoms, 5×5×5 k-mesh, 4 steps): 10 s on 16 vCPUs (Intel Xeon)"}, {"method": "HSEsol", "program": "our DFT code", "values": {"formation energy": -2.827}, "minus_measured": {"formation energy": 0.155}, "volume_above_measured_percent": -3.3, "vCPU_hours": 0.042, "longest_run": "Our DFT code, HSEsol relaxation (2 atoms, 5×5×5 k-mesh, 4 steps): 5 s on 16 vCPUs (Intel Xeon)"}, {"method": "PBE0", "program": "our DFT code", "values": {"formation energy": -2.827}, "minus_measured": {"formation energy": 0.155}, "volume_above_measured_percent": 0.1, "vCPU_hours": 0.057, "longest_run": "Our DFT code, PBE0 single point (2 atoms, 6×6×6 k-mesh): 6 s on 16 vCPUs (Intel Xeon)"}, {"method": "r²SCAN0", "program": "our DFT code", "values": {"formation energy": -3.006}, "minus_measured": {"formation energy": -0.024}, "volume_above_measured_percent": -4.5, "vCPU_hours": 0.039, "longest_run": "Our DFT code, r²SCAN0 relaxation (2 atoms, 5×5×5 k-mesh, 4 steps): 5 s on 16 vCPUs (Intel Xeon)"}, {"method": "r²SCANh", "program": "our DFT code", "values": {"formation energy": -2.974}, "minus_measured": {"formation energy": 0.008}, "volume_above_measured_percent": -3.3, "vCPU_hours": 0.071, "longest_run": "Our DFT code, r²SCANh relaxation (2 atoms, 5×5×5 k-mesh, 4 steps): 11 s on 16 vCPUs (Intel Xeon)"}], "the RPA": [{"method": "RPA", "program": "VASP 6.6.1", "structure_from": "r²SCAN", "uncertainty_of_the_calculation": {"formation energy": 0.03, "cohesive energy": 0.05}, "notes": ["The RPA's orbitals, r²SCAN's and not PBEsol's, were chosen here partly because they matched measured energies and volumes slightly better, in tests that may have included this crystal.", "In our tests on seven salts of Na, the RPA's formation energies on r²SCAN's orbitals were lower in VASP than in a second program, by 0.02 to 0.04 eV per atom."], "values": {"formation energy": -2.96, "cohesive energy": 3.83}, "minus_measured": {"formation energy": 0.02, "cohesive energy": -0.14}}], "quantum Monte Carlo and coupled clusters": [{"method": "AFQMC", "program": "Our DFT code; VASP 6.6.1", "structure_from": "r²SCAN", "uncertainty_of_the_calculation": {"cohesive energy": 0.06}, "notes": ["Our DFT code calculated the energy by auxiliary-field quantum Monte Carlo (AFQMC) for the structure that r²SCAN relaxed, in a supercell of 8 atoms at one k-point, with a basis made from PBEsol's orbitals. VASP carried it to the infinite crystal by the random-phase approximation (RPA) on Hartree–Fock orbitals."], "values": {"cohesive energy": 4.01}, "minus_measured": {"cohesive energy": 0.04}}, {"method": "diffusion Monte Carlo", "program": "QMCPACK 4.4.0; Quantum ESPRESSO 7.5", "structure_from": "r²SCAN", "uncertainty_of_the_calculation": {"cohesive energy": 0.08}, "values": {"cohesive energy": 3.96}, "minus_measured": {"cohesive energy": -0.01}}]}, "without_a_value": [{"methods": ["AM05 in VASP"], "why": "It ran, and gave no value of this that we count. Its report says: Elemental F couldn't be calculated in AM05, so there is no formation energy."}]}